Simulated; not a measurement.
{"formula": "CrAs", "space_group": "Pnma", "property": "magnetic order and moments", "units": {"spin moment of Cr": "μB"}, "notes": ["A real order can be non-collinear, or repeat over a longer distance than any of the few arrangements that are calculated.", "An ordered moment that is measured by neutrons includes the orbital part, and in an antiferromagnet is lowered by zero-point fluctuations of the spins, while a calculated one is the spin within a sphere.", "An atom's calculated moment is the spin within a sphere whose radius is about 0.4 of its shortest bond. That isn't what is measured: in an ionic crystal it leaves out part of the ion's spin, a tenth in one test. So no difference from a measured moment is worked out.", "A calculated order is given here only by its sort, so an antiferromagnetic one may have another pattern than the measured one.", "A ground state's magnetic order is among collinear orders.", "A ground state's spin moment of Cr is of the spin within an atomic sphere.", "A hybrid's magnetic order is among a few collinear orders from r²SCAN's search.", "The starting structure is a measured one from the Crystallography Open Database, with 8 atoms in the primitive cell.", "The ground states with a U are in PBE+U (U = 2.8 eV on Cr).", "Each ground state has the lowest of a few collinear magnetic orders, which needn't be the real crystal's.", "A method without structure_from relaxed the crystal itself. Its time sums all of its runs on this crystal, with any search of magnetic orders. A method with structure_from starts from that ground state, whose runs its time leaves out, and so does one with relaxed_again_from, which then relaxes the crystal by its own method. Runs on elements and free atoms, which many crystals share, are mostly left out too. Machines differ, so like runs' times can differ severalfold. K-points are counted before symmetry."], "caution": "Some of these results are doubtful; see the notes after them.", "measured": [{"quantity": "magnetic order", "value": "antiferromagnetic", "conditions": "in a double helix, at 4 K, by neutron diffraction, on co-aligned single crystals", "source": "Matsuda et al., arXiv:1901.02196, 2019"}, {"quantity": "ordered moment of Cr", "value": 1.7, "conditions": "by neutron diffraction", "source": "quoted by Saparov et al., arXiv:1205.3947, 2012"}], "calculated": {"the local density approximation": [{"method": "LDA", "program": "our DFT code", "qualified_as": {"magnetic order": "undecided"}, "values": {"magnetic order": "antiferromagnetic", "spin moment of Cr": 0.35}, "vCPU_hours": 2.3, "longest_run": "Our DFT code, LDA single point (8 atoms, 240 k-points, spin-polarised, light settings): 89 s on 16 vCPUs (Intel Xeon)"}], "GGAs": [{"method": "AM05", "program": "VASP 6.6.1", "values": {"magnetic order": "antiferromagnetic", "spin moment of Cr": 0.97}}, {"method": "BLYP", "program": "our DFT code", "values": {"magnetic order": "antiferromagnetic", "spin moment of Cr": 2.52}, "vCPU_hours": 2.1, "longest_run": "Our DFT code, BLYP single point (16 atoms, 112 k-points, spin-polarised, light settings): 51 s on 4 vCPUs (Intel Xeon)"}, {"method": "PBE", "program": "our DFT code", "caution": "Some of these results are doubtful; see the notes after them.", "values": {"magnetic order": "antiferromagnetic", "spin moment of Cr": 2.14}, "vCPU_hours": 1.6, "longest_run": "Our DFT code, PBE single point (8 atoms, 672 k-points, spin-polarised): 56 s on 4 vCPUs (Intel Xeon)"}, {"method": "PBEsol", "program": "our DFT code", "values": {"magnetic order": "antiferromagnetic", "spin moment of Cr": 1.75}, "vCPU_hours": 2.1, "longest_run": "Our DFT code, PBEsol relaxation (16 atoms, 160 k-points, spin-polarised, 6 steps): 89 s on 16 vCPUs (Intel Xeon)"}, {"method": "revPBE", "program": "our DFT code", "caution": "Some of these results are doubtful; see the notes after them.", "values": {"magnetic order": "antiferromagnetic", "spin moment of Cr": 2.45}, "vCPU_hours": 1.3, "longest_run": "Our DFT code, revPBE single point (16 atoms, 112 k-points, spin-polarised, light settings): 48 s on 4 vCPUs (Intel Xeon)"}, {"method": "RPBE", "program": "our DFT code", "caution": "Some of these results are doubtful; see the notes after them.", "values": {"magnetic order": "antiferromagnetic", "spin moment of Cr": 2.51}, "vCPU_hours": 1.3, "longest_run": "Our DFT code, RPBE relaxation (8 atoms, 320 k-points, spin-polarised, 7 steps): 56 s on 16 vCPUs (Intel Xeon)"}], "GGAs with dispersion forces": [{"method": "BEEF-vdW", "program": "VASP 6.6.1", "caution": "Some of these results are doubtful; see the notes after them.", "values": {"magnetic order": "antiferromagnetic", "spin moment of Cr": 2.58}}, {"method": "optB86b-vdW", "program": "VASP 6.6.1", "values": {"magnetic order": "antiferromagnetic", "spin moment of Cr": 2.03}}, {"method": "optB88-vdW", "program": "VASP 6.6.1", "caution": "Some of these results are doubtful; see the notes after them.", "values": {"magnetic order": "antiferromagnetic", "spin moment of Cr": 2.33}}, {"method": "PBE+D3", "program": "our DFT code", "values": {"magnetic order": "antiferromagnetic", "spin moment of Cr": 1.9}, "vCPU_hours": 1.8, "longest_run": "Our DFT code, PBE+D3 relaxation (16 atoms, 160 k-points, spin-polarised, 6 steps): 2.2 min on 16 vCPUs (Intel Xeon)"}, {"method": "rev-vdW-DF2", "program": "VASP 6.6.1", "values": {"magnetic order": "antiferromagnetic", "spin moment of Cr": 2.02}}, {"method": "revPBE+D3", "program": "our DFT code", "values": {"magnetic order": "antiferromagnetic", "spin moment of Cr": 1.86}, "vCPU_hours": 1.3, "longest_run": "Our DFT code, revPBE+D3 single point (8 atoms, 720 k-points, spin-polarised): 61 s on 4 vCPUs (Intel Xeon)"}, {"method": "rVV10", "program": "VASP 6.6.1", "caution": "Some of these results are doubtful; see the notes after them.", "values": {"magnetic order": "antiferromagnetic", "spin moment of Cr": 2.13}}, {"method": "vdW-DF-cx", "program": "VASP 6.6.1", "values": {"magnetic order": "antiferromagnetic", "spin moment of Cr": 1.94}}, {"method": "vdW-DF2", "program": "VASP 6.6.1", "values": {"magnetic order": "antiferromagnetic", "spin moment of Cr": 2.61}}, {"method": "vdW-DF3-opt2", "program": "VASP 6.6.1", "values": {"magnetic order": "antiferromagnetic", "spin moment of Cr": 1.98}}], "meta-GGAs": [{"method": "LAK", "program": "VASP 6.6.1", "values": {"magnetic order": "antiferromagnetic", "spin moment of Cr": 2.92}}, {"method": "MS2", "program": "VASP 6.6.1", "notes": ["In our tests on magnetic metals, MS2's runs in VASP on one structure settled in states up to 0.17 eV per atom apart."], "values": {"magnetic order": "antiferromagnetic", "spin moment of Cr": 2.52}}, {"method": "OFR2", "program": "VASP 6.6.1", "caution": "Some of these results are doubtful; see the notes after them.", "values": {"magnetic order": "antiferromagnetic", "spin moment of Cr": 2.31}}, {"method": "revTPSS", "program": "VASP 6.6.1", "values": {"magnetic order": "antiferromagnetic", "spin moment of Cr": 2.23}}, {"method": "r²SCAN", "program": "our DFT code", "notes": ["In our tests r²SCAN made most magnetic metals' net moments too large, a few by over half. A weak moment can be several times too large, and even a large one may not be real."], "values": {"magnetic order": "antiferromagnetic", "spin moment of Cr": 2.83}, "vCPU_hours": 3.5, "longest_run": "Our DFT code, r²SCAN relaxation (16 atoms, 160 k-points, spin-polarised, 6 steps): 54 s on 16 vCPUs (Intel Xeon)"}, {"method": "r²SCAN", "program": "VASP 6.6.1", "notes": ["In our tests r²SCAN made most magnetic metals' net moments too large, a few by over half. A weak moment can be several times too large, and even a large one may not be real."], "values": {"magnetic order": "antiferromagnetic", "spin moment of Cr": 2.83}}, {"method": "r²SCAN+D3", "program": "our DFT code", "notes": ["In our tests, without D3, r²SCAN made most magnetic metals' net moments too large, a few by over half. A weak moment can be several times too large, and even a large one may not be real."], "values": {"magnetic order": "antiferromagnetic", "spin moment of Cr": 2.79}, "vCPU_hours": 4.0, "longest_run": "Our DFT code, r²SCAN+D3 single point (8 atoms, 648 k-points, spin-polarised): 63 s on 16 vCPUs (Intel Xeon)"}, {"method": "r²SCAN+D4", "program": "our DFT code", "notes": ["In our tests, without D4, r²SCAN made most magnetic metals' net moments too large, a few by over half. A weak moment can be several times too large, and even a large one may not be real."], "values": {"magnetic order": "antiferromagnetic", "spin moment of Cr": 2.79}, "vCPU_hours": 4.0, "longest_run": "Our DFT code, r²SCAN+D4 single point (8 atoms, 224 k-points, spin-polarised, light settings): 62 s on 4 vCPUs (Intel Xeon)"}, {"method": "r²SCAN+rVV10", "program": "our DFT code", "notes": ["In our tests, without rVV10, r²SCAN made most magnetic metals' net moments too large, a few by over half. A weak moment can be several times too large, and even a large one may not be real."], "values": {"magnetic order": "antiferromagnetic", "spin moment of Cr": 2.8}, "vCPU_hours": 3.6, "longest_run": "Our DFT code, r²SCAN+rVV10 relaxation (16 atoms, 180 k-points, spin-polarised, 6 steps): 54 s on 16 vCPUs (AMD EPYC)"}, {"method": "SCAN", "program": "VASP 6.6.1", "values": {"magnetic order": "antiferromagnetic", "spin moment of Cr": 2.75}}], "functionals with a Hubbard U": [{"method": "PBE+U", "program": "our DFT code", "values": {"magnetic order": "ferromagnetic", "spin moment of Cr": 3.32}, "vCPU_hours": 2.2, "longest_run": "Our DFT code, PBE+U single point (16 atoms, 112 k-points, spin-polarised, light settings): 1.7 min on 4 vCPUs (Intel Xeon)"}], "hybrid functionals": [{"method": "B3LYP", "program": "our DFT code", "qualified_as": {"magnetic order": "undecided"}, "notes": ["In a magnetic alloy or element, B3LYP has several states of the d orbitals, and one of lower symmetry may lie below this one. In our tests in HSE06 one did in four of eight such metals, by 0.04 to 0.21 eV per atom. Opposed spins can themselves lower the symmetry and reach such a state, so the difference between the two orders may be off by as much."], "values": {"magnetic order": "antiferromagnetic", "spin moment of Cr": 3.06}, "vCPU_hours": 28, "longest_run": "Our DFT code, B3LYP relaxation (8 atoms, 108 k-points, spin-polarised, 6 steps): 16 min on 16 vCPUs (Intel Xeon)"}, {"method": "HSE06", "program": "our DFT code", "qualified_as": {"magnetic order": "undecided"}, "notes": ["In a magnetic alloy or element, HSE06 has several states of the d orbitals, and one of lower symmetry may lie below this one. In our tests in HSE06 one did in four of eight such metals, by 0.04 to 0.21 eV per atom. Opposed spins can themselves lower the symmetry and reach such a state, so the difference between the two orders may be off by as much."], "values": {"magnetic order": "antiferromagnetic", "spin moment of Cr": 3.09}, "vCPU_hours": 24, "longest_run": "Our DFT code, HSE06 relaxation (8 atoms, 108 k-points, spin-polarised, 10 steps): 27 min on 16 vCPUs (Intel Xeon)"}, {"method": "HSE06+D3", "program": "our DFT code", "qualified_as": {"magnetic order": "undecided"}, "notes": ["In a magnetic alloy or element, HSE06+D3 has several states of the d orbitals, and one of lower symmetry may lie below this one. In our tests in HSE06 one did in four of eight such metals, by 0.04 to 0.21 eV per atom. Opposed spins can themselves lower the symmetry and reach such a state, so the difference between the two orders may be off by as much."], "values": {"magnetic order": "antiferromagnetic", "spin moment of Cr": 2.98}, "vCPU_hours": 19, "longest_run": "Our DFT code, HSE06+D3 relaxation (8 atoms, 108 k-points, spin-polarised, 7 steps): 12 min on 16 vCPUs (Intel Xeon)"}, {"method": "HSEsol", "program": "our DFT code", "qualified_as": {"magnetic order": "undecided"}, "notes": ["In a magnetic alloy or element, HSEsol has several states of the d orbitals, and one of lower symmetry may lie below this one. In our tests in HSE06 one did in four of eight such metals, by 0.04 to 0.21 eV per atom. Opposed spins can themselves lower the symmetry and reach such a state, so the difference between the two orders may be off by as much."], "values": {"magnetic order": "antiferromagnetic", "spin moment of Cr": 3.01}, "vCPU_hours": 32, "longest_run": "Our DFT code, HSEsol relaxation (8 atoms, 108 k-points, spin-polarised, 14 steps): 55 min on 16 vCPUs (AMD EPYC)"}, {"method": "PBE0", "program": "our DFT code", "qualified_as": {"magnetic order": "undecided"}, "values": {"magnetic order": "antiferromagnetic", "spin moment of Cr": 3.08}, "vCPU_hours": 38, "longest_run": "Our DFT code, PBE0 relaxation (8 atoms, 108 k-points, spin-polarised, 7 steps): 38 min on 16 vCPUs (Intel Xeon)", "notes_on_the_results": {"notes": ["Its relaxed structure has space group P6_3/mmc, to within 0.1 Å."]}}, {"method": "r²SCAN0", "program": "our DFT code", "qualified_as": {"magnetic order": "undecided"}, "values": {"magnetic order": "antiferromagnetic", "spin moment of Cr": 3.19}, "vCPU_hours": 37, "longest_run": "Our DFT code, r²SCAN0 relaxation (8 atoms, 108 k-points, spin-polarised, 8 steps): 24 min on 16 vCPUs (Intel Xeon)"}, {"method": "r²SCANh", "program": "our DFT code", "qualified_as": {"magnetic order": "undecided"}, "notes": ["In a magnetic alloy or element, r²SCANh has several states of the d orbitals, and one of lower symmetry may lie below this one. In our tests in HSE06 one did in four of eight such metals, by 0.04 to 0.21 eV per atom. Opposed spins can themselves lower the symmetry and reach such a state, so the difference between the two orders may be off by as much."], "values": {"magnetic order": "antiferromagnetic", "spin moment of Cr": 3.02}, "vCPU_hours": 27, "longest_run": "Our DFT code, r²SCANh relaxation (8 atoms, 108 k-points, spin-polarised, 10 steps): 26 min on 16 vCPUs (AMD EPYC)"}]}, "notes_on_the_results": {"notes_on_several_methods": [{"methods": ["BLYP", "vdW-DF2", "LAK", "MS2", "r²SCAN", "r²SCAN+D3", "r²SCAN+D4", "r²SCAN+rVV10", "SCAN", "PBE+U", "B3LYP", "HSE06", "HSE06+D3", "HSEsol", "r²SCAN0", "r²SCANh"], "note": "Its relaxed structure has space group P6_3/mmc."}, {"methods": ["PBE", "revPBE", "RPBE", "BEEF-vdW", "optB88-vdW", "rVV10", "OFR2"], "note": "By our own fit to the orders' energies, the couplings compete. So a non-collinear order, which this search leaves out, may be lower."}]}}